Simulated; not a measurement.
{"formula": "Ta2C", "space_group": "P-3m1", "property": "cell", "units": {"volume": "Å³ per atom", "a": "Å", "c": "Å"}, "notes": ["The measured volume is a single paper's, mostly at room temperature, and other papers' can differ from it by 1 or 2%.", "A calculated cell leaves out zero-point and thermal expansion, unless its method names them.", "The starting structure is a measured one from the Crystallography Open Database, with 3 atoms in the primitive cell.", "A method without structure_from relaxed the crystal itself. Its time sums all of its runs on this crystal, with any search of magnetic orders. A method with structure_from starts from that ground state, whose runs its time leaves out, and so does one with relaxed_again_from, which then relaxes the crystal by its own method. Runs on elements and free atoms, which many crystals share, are mostly left out too. Machines differ, so like runs' times can differ severalfold. K-points are counted before symmetry."], "measured": [{"quantity": "volume", "value": 13.77, "conditions": "at an unlisted temperature", "source": "Zeitschrift für Kristallographie - New Crystal Structures 216, 329, 2001; COD 8101059"}, {"quantity": "a", "value": 3.106, "conditions": "at an unlisted temperature", "source": "Zeitschrift für Kristallographie - New Crystal Structures 216, 329, 2001; COD 8101059"}, {"quantity": "c", "value": 4.946, "conditions": "at an unlisted temperature", "source": "Zeitschrift für Kristallographie - New Crystal Structures 216, 329, 2001; COD 8101059"}], "calculated": {"learned potentials": [{"method": "MACE-MPA-0 (a learned potential that was trained on PBE), at its own relaxed structure and not DFT's", "program": "UPET 0.3.1; MACE 0.3.16; ASE 3.30", "calculation": "a look by learned potentials", "values": {"volume": 13.82}, "minus_measured": {"volume": 0.05}, "vCPU_hours": 0.19, "longest_run": "The learned potentials MACE-MPA-0, PET-MAD, PET-OMat and PET-OMATPES, relaxation in each (12 atoms): 25 s on 4 vCPUs (Intel Xeon)", "time_is_shared_with": ["PET-MAD", "PET-OMATPES", "PET-OMat"]}, {"method": "PET-MAD (a learned potential that was trained on r²SCAN), at its own relaxed structure and not DFT's", "program": "UPET 0.3.1; MACE 0.3.16; ASE 3.30", "calculation": "a look by learned potentials", "values": {"volume": 13.83}, "minus_measured": {"volume": 0.06}, "vCPU_hours": 0.19, "longest_run": "The learned potentials MACE-MPA-0, PET-MAD, PET-OMat and PET-OMATPES, relaxation in each (12 atoms): 25 s on 4 vCPUs (Intel Xeon)", "time_is_shared_with": ["PET-OMATPES", "PET-OMat", "MACE-MPA-0"]}, {"method": "PET-OMat (a learned potential that was trained on PBE), at its own relaxed structure and not DFT's", "program": "UPET 0.3.1; MACE 0.3.16; ASE 3.30", "calculation": "a look by learned potentials", "values": {"volume": 13.94}, "minus_measured": {"volume": 0.17}, "vCPU_hours": 0.19, "longest_run": "The learned potentials MACE-MPA-0, PET-MAD, PET-OMat and PET-OMATPES, relaxation in each (12 atoms): 25 s on 4 vCPUs (Intel Xeon)", "time_is_shared_with": ["PET-MAD", "PET-OMATPES", "MACE-MPA-0"]}, {"method": "PET-OMATPES (a learned potential that was trained on r²SCAN), at its own relaxed structure and not DFT's", "program": "UPET 0.3.1; MACE 0.3.16; ASE 3.30", "calculation": "a look by learned potentials", "values": {"volume": 13.84}, "minus_measured": {"volume": 0.07}, "vCPU_hours": 0.19, "longest_run": "The learned potentials MACE-MPA-0, PET-MAD, PET-OMat and PET-OMATPES, relaxation in each (12 atoms): 25 s on 4 vCPUs (Intel Xeon)", "time_is_shared_with": ["PET-MAD", "PET-OMat", "MACE-MPA-0"]}], "the local density approximation": [{"method": "LDA", "program": "our DFT code", "values": {"volume": 13.36, "a": 3.076, "c": 4.891}, "minus_measured": {"volume": -0.41, "a": -0.03, "c": -0.055}, "volume_above_measured_percent": -3.0, "vCPU_hours": 0.069, "longest_run": "Our DFT code, LDA relaxation (3 atoms, 1,125 k-points, 5 steps): 9 s on 4 vCPUs (Intel Xeon)"}], "GGAs": [{"method": "AM05", "program": "VASP 6.6.1", "values": {"volume": 13.55, "a": 3.09, "c": 4.917}, "minus_measured": {"volume": -0.22, "a": -0.016, "c": -0.029}, "volume_above_measured_percent": -1.6}, {"method": "BLYP", "program": "our DFT code", "values": {"volume": 14.39, "a": 3.158, "c": 4.998}, "minus_measured": {"volume": 0.62, "a": 0.052, "c": 0.052}, "volume_above_measured_percent": 4.5, "vCPU_hours": 0.063, "longest_run": "Our DFT code, BLYP relaxation (3 atoms, 5,616 k-points, 5 steps): 19 s on 4 vCPUs (Intel Xeon)"}, {"method": "PBE", "program": "VASP 6.6.1", "values": {"volume": 13.96, "a": 3.122, "c": 4.962}, "minus_measured": {"volume": 0.19, "a": 0.016, "c": 0.016}, "volume_above_measured_percent": 1.4}, {"method": "PBE", "program": "our DFT code", "values": {"volume": 13.96, "a": 3.122, "c": 4.962}, "minus_measured": {"volume": 0.19, "a": 0.016, "c": 0.016}, "volume_above_measured_percent": 1.3, "vCPU_hours": 0.07, "longest_run": "Our DFT code, PBE single point with band energies (3 atoms, 1,352 k-points, bands at 540 k-points): 11 s on 4 vCPUs (Intel Xeon)"}, {"method": "PBEsol", "program": "our DFT code", "values": {"volume": 13.61, "a": 3.095, "c": 4.922}, "minus_measured": {"volume": -0.16, "a": -0.011, "c": -0.024}, "volume_above_measured_percent": -1.2, "vCPU_hours": 0.059, "longest_run": "Our DFT code, PBEsol single point with band energies (3 atoms, 1,352 k-points, bands at 572 k-points): 11 s on 4 vCPUs (Intel Xeon)"}, {"method": "PBEsol", "program": "VASP 6.6.1", "values": {"volume": 13.61, "a": 3.095, "c": 4.922}, "minus_measured": {"volume": -0.16, "a": -0.011, "c": -0.024}, "volume_above_measured_percent": -1.2}, {"method": "revPBE", "program": "our DFT code", "values": {"volume": 14.1, "a": 3.132, "c": 4.978}, "minus_measured": {"volume": 0.33, "a": 0.026, "c": 0.032}, "volume_above_measured_percent": 2.3, "vCPU_hours": 0.06, "longest_run": "Our DFT code, revPBE single point with band energies (3 atoms, 1,352 k-points, bands at 540 k-points): 11 s on 4 vCPUs (Intel Xeon)"}, {"method": "RPBE", "program": "our DFT code", "values": {"volume": 14.15, "a": 3.136, "c": 4.984}, "minus_measured": {"volume": 0.38, "a": 0.03, "c": 0.038}, "volume_above_measured_percent": 2.7, "vCPU_hours": 0.061, "longest_run": "Our DFT code, RPBE relaxation (3 atoms, 5,616 k-points, 5 steps): 19 s on 4 vCPUs (Intel Xeon)"}], "GGAs with dispersion forces": [{"method": "BEEF-vdW", "program": "VASP 6.6.1", "values": {"volume": 13.94, "a": 3.12, "c": 4.962}, "minus_measured": {"volume": 0.17, "a": 0.014, "c": 0.016}, "volume_above_measured_percent": 1.2}, {"method": "optB86b-vdW", "program": "VASP 6.6.1", "values": {"volume": 13.77, "a": 3.108, "c": 4.939}, "minus_measured": {"volume": 0.0, "a": 0.002, "c": -0.007}, "volume_above_measured_percent": 0.0}, {"method": "optB88-vdW", "program": "VASP 6.6.1", "values": {"volume": 13.93, "a": 3.121, "c": 4.952}, "minus_measured": {"volume": 0.16, "a": 0.015, "c": 0.006}, "volume_above_measured_percent": 1.1}, {"method": "PBE+D3", "program": "our DFT code", "values": {"volume": 13.64, "a": 3.097, "c": 4.924}, "minus_measured": {"volume": -0.13, "a": -0.009, "c": -0.022}, "volume_above_measured_percent": -1.0, "vCPU_hours": 0.066, "longest_run": "Our DFT code, PBE+D3 single point with band energies (3 atoms, 1,352 k-points, bands at 540 k-points): 11 s on 4 vCPUs (Intel Xeon)"}, {"method": "rev-vdW-DF2", "program": "VASP 6.6.1", "values": {"volume": 13.79, "a": 3.109, "c": 4.941}, "minus_measured": {"volume": 0.02, "a": 0.003, "c": -0.005}, "volume_above_measured_percent": 0.1}, {"method": "revPBE+D3", "program": "our DFT code", "values": {"volume": 13.5, "a": 3.087, "c": 4.91}, "minus_measured": {"volume": -0.27, "a": -0.019, "c": -0.036}, "volume_above_measured_percent": -2.0, "vCPU_hours": 0.066, "longest_run": "Our DFT code, revPBE+D3 relaxation (3 atoms, 6,174 k-points, 5 steps): 22 s on 4 vCPUs (Intel Xeon)"}, {"method": "rVV10", "program": "VASP 6.6.1", "values": {"volume": 14.18, "a": 3.138, "c": 4.99}, "minus_measured": {"volume": 0.41, "a": 0.032, "c": 0.044}, "volume_above_measured_percent": 3.0}, {"method": "vdW-DF-cx", "program": "VASP 6.6.1", "values": {"volume": 13.66, "a": 3.099, "c": 4.927}, "minus_measured": {"volume": -0.11, "a": -0.007, "c": -0.019}, "volume_above_measured_percent": -0.8}, {"method": "vdW-DF2", "program": "VASP 6.6.1", "values": {"volume": 14.64, "a": 3.174, "c": 5.034}, "minus_measured": {"volume": 0.87, "a": 0.068, "c": 0.088}, "volume_above_measured_percent": 6.3}, {"method": "vdW-DF3-opt2", "program": "VASP 6.6.1", "values": {"volume": 13.76, "a": 3.107, "c": 4.937}, "minus_measured": {"volume": -0.01, "a": 0.001, "c": -0.009}, "volume_above_measured_percent": -0.1}], "meta-GGAs": [{"method": "LAK", "program": "VASP 6.6.1", "values": {"volume": 14.08, "a": 3.129, "c": 4.983}, "minus_measured": {"volume": 0.31, "a": 0.023, "c": 0.037}, "volume_above_measured_percent": 2.2}, {"method": "MS2", "program": "VASP 6.6.1", "values": {"volume": 13.6, "a": 3.094, "c": 4.92}, "minus_measured": {"volume": -0.17, "a": -0.012, "c": -0.026}, "volume_above_measured_percent": -1.3}, {"method": "OFR2", "program": "VASP 6.6.1", "values": {"volume": 13.69, "a": 3.102, "c": 4.927}, "minus_measured": {"volume": -0.08, "a": -0.004, "c": -0.019}, "volume_above_measured_percent": -0.6}, {"method": "revTPSS", "program": "VASP 6.6.1", "values": {"volume": 13.64, "a": 3.096, "c": 4.928}, "minus_measured": {"volume": -0.13, "a": -0.01, "c": -0.018}, "volume_above_measured_percent": -1.0}, {"method": "r²SCAN", "program": "our DFT code", "values": {"volume": 13.8, "a": 3.11, "c": 4.943}, "minus_measured": {"volume": 0.03, "a": 0.004, "c": -0.003}, "volume_above_measured_percent": 0.2, "vCPU_hours": 0.1, "longest_run": "Our DFT code, r²SCAN single point with density of states (3 atoms, 3,600 k-points): 22 s on 4 vCPUs (Intel Xeon)"}, {"method": "r²SCAN", "program": "VASP 6.6.1", "values": {"volume": 13.79, "a": 3.109, "c": 4.941}, "minus_measured": {"volume": 0.02, "a": 0.003, "c": -0.005}, "volume_above_measured_percent": 0.1}, {"method": "r²SCAN", "program": "ABINIT 10.8.3", "values": {"volume": 13.82, "a": 3.111, "c": 4.944}, "minus_measured": {"volume": 0.05, "a": 0.005, "c": -0.002}, "volume_above_measured_percent": 0.3}, {"method": "r²SCAN+D3", "program": "our DFT code", "values": {"volume": 13.66, "a": 3.099, "c": 4.926}, "minus_measured": {"volume": -0.11, "a": -0.007, "c": -0.02}, "volume_above_measured_percent": -0.8, "vCPU_hours": 0.091, "longest_run": "Our DFT code, r²SCAN+D3 single point with band energies (3 atoms, 1,352 k-points, bands at 540 k-points): 13 s on 4 vCPUs (Intel Xeon)"}, {"method": "r²SCAN+D4", "program": "our DFT code", "values": {"volume": 13.75, "a": 3.107, "c": 4.936}, "minus_measured": {"volume": -0.02, "a": 0.001, "c": -0.01}, "volume_above_measured_percent": -0.2, "vCPU_hours": 0.12, "longest_run": "Our DFT code, r²SCAN+D4 relaxation (3 atoms, 6,174 k-points, 7 steps): 19 s on 16 vCPUs (AMD EPYC)"}, {"method": "r²SCAN+rVV10", "program": "our DFT code", "values": {"volume": 13.71, "a": 3.103, "c": 4.932}, "minus_measured": {"volume": -0.06, "a": -0.003, "c": -0.014}, "volume_above_measured_percent": -0.4, "vCPU_hours": 0.1, "longest_run": "Our DFT code, r²SCAN+rVV10 single point with band energies (3 atoms, 1,352 k-points, bands at 540 k-points): 12 s on 4 vCPUs (Intel Xeon)"}, {"method": "r²SCAN-L", "program": "VASP 6.6.1", "values": {"volume": 13.9, "a": 3.118, "c": 4.955}, "minus_measured": {"volume": 0.13, "a": 0.012, "c": 0.009}, "volume_above_measured_percent": 0.9}, {"method": "SCAN", "program": "VASP 6.6.1", "values": {"volume": 13.58, "a": 3.095, "c": 4.911}, "minus_measured": {"volume": -0.19, "a": -0.011, "c": -0.035}, "volume_above_measured_percent": -1.4}], "hybrid functionals": [{"method": "B3LYP", "program": "our DFT code", "values": {"volume": 14.09, "a": 3.138, "c": 4.957}, "minus_measured": {"volume": 0.32, "a": 0.032, "c": 0.011}, "volume_above_measured_percent": 2.3, "vCPU_hours": 0.97, "longest_run": "Our DFT code, B3LYP relaxation (3 atoms, 700 k-points, 7 steps): 92 s on 16 vCPUs (AMD EPYC)"}, {"method": "HSE06", "program": "our DFT code", "values": {"volume": 13.73, "a": 3.106, "c": 4.931}, "minus_measured": {"volume": -0.04, "a": 0.0, "c": -0.015}, "volume_above_measured_percent": -0.3, "vCPU_hours": 0.91, "longest_run": "Our DFT code, HSE06 relaxation (3 atoms, 700 k-points, 5 steps): 87 s on 16 vCPUs (AMD EPYC)"}, {"method": "HSE06", "program": "VASP 6.6.1", "values": {"volume": 13.63, "a": 3.096, "c": 4.927}, "minus_measured": {"volume": -0.14, "a": -0.01, "c": -0.019}, "volume_above_measured_percent": -1.1}, {"method": "HSE06+D3", "program": "our DFT code", "values": {"volume": 13.3, "a": 3.073, "c": 4.88}, "minus_measured": {"volume": -0.47, "a": -0.033, "c": -0.066}, "volume_above_measured_percent": -3.4, "vCPU_hours": 0.81, "longest_run": "Our DFT code, HSE06+D3 relaxation (3 atoms, 700 k-points, 6 steps): 73 s on 16 vCPUs (AMD EPYC)"}, {"method": "HSEsol", "program": "our DFT code", "values": {"volume": 13.51, "a": 3.089, "c": 4.906}, "minus_measured": {"volume": -0.26, "a": -0.017, "c": -0.04}, "volume_above_measured_percent": -1.9, "vCPU_hours": 1.0, "longest_run": "Our DFT code, HSEsol relaxation (3 atoms, 700 k-points, 6 steps): 84 s on 16 vCPUs (AMD EPYC)"}, {"method": "PBE0", "program": "our DFT code", "values": {"volume": 13.73, "a": 3.108, "c": 4.924}, "minus_measured": {"volume": -0.04, "a": 0.002, "c": -0.022}, "volume_above_measured_percent": -0.3, "vCPU_hours": 1.6, "longest_run": "Our DFT code, PBE0 relaxation (3 atoms, 700 k-points, 5 steps): 4.1 min on 16 vCPUs (Intel Xeon)"}, {"method": "r²SCAN0", "program": "our DFT code", "values": {"volume": 13.65, "a": 3.102, "c": 4.914}, "minus_measured": {"volume": -0.12, "a": -0.004, "c": -0.032}, "volume_above_measured_percent": -0.9, "vCPU_hours": 1.2, "longest_run": "Our DFT code, r²SCAN0 relaxation (3 atoms, 700 k-points, 6 steps): 2.1 min on 16 vCPUs (AMD EPYC)"}, {"method": "r²SCANh", "program": "our DFT code", "values": {"volume": 13.74, "a": 3.109, "c": 4.925}, "minus_measured": {"volume": -0.03, "a": 0.003, "c": -0.021}, "volume_above_measured_percent": -0.2, "vCPU_hours": 0.88, "longest_run": "Our DFT code, r²SCANh relaxation (3 atoms, 700 k-points, 5 steps): 88 s on 16 vCPUs (AMD EPYC)"}]}}